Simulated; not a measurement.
{"formula": "CoSb3", "space_group": "Im-3", "property": "permittivity and refractive index", "units": {}, "notes": ["The starting structure is a measured one from the Crystallography Open Database, with 16 atoms in the primitive cell.", "A method without structure_from relaxed the crystal itself. Its time sums all of its runs on this crystal, with any search of magnetic orders. A method with structure_from starts from that ground state, whose runs its time leaves out, and so does one with relaxed_again_from, which then relaxes the crystal by its own method. Runs on elements and free atoms, which many crystals share, are mostly left out too. Machines differ, so like runs' times can differ severalfold. K-points are counted before symmetry."], "measured": [{"quantity": "electronic permittivity", "value": 25.6, "source": "quoted by Veithen and Ghosez, arXiv:cond-mat/0406418, 2004"}], "calculated": {"hybrid functionals": [{"method": "r²SCAN with independent particles and HSE06's gap", "program": "dft", "structure_from": "r²SCAN", "calculation": "an absorption spectrum", "values": {"electronic permittivity": 23.1}, "minus_measured": {"electronic permittivity": -2.5}, "vCPU_hours": 2.0, "longest_run": "r²SCAN single point with independent-particle optics (16 atoms, 5×5×5 k-mesh, 89 empty bands): 12 min on 4 vCPUs (AMD EPYC)"}]}, "without_a_value": [{"methods": ["the dielectric response, on r²SCAN", "the dielectric response, on revPBE+D3", "the dielectric response, on r²SCAN+rVV10", "the dielectric response, on r²SCAN+D3", "the dielectric response, on r²SCAN+D4"], "why": "It ran, and gave no value of this that we count. Its report says: This tool's values are printed only as calculated, and are too unsure to count as results. The response to a field didn't converge with the k-points."}, {"methods": ["a repeat of the dielectric response, on r²SCAN"], "why": "It ran, and gave no value of this that we count. Its report says: The response to a field didn't converge with the k-points."}, {"methods": ["the dielectric response, on HSE06", "the dielectric response, on HSE06+D3", "the dielectric response, on HSEsol", "the dielectric response, on PBE0", "the dielectric response, on B3LYP", "the dielectric response, on r²SCANh", "the dielectric response, on r²SCAN0"], "why": "It ran, and gave no value of this that we count. Its report says: This tool's values are printed only as calculated, and are too unsure to count as results. The response to a field didn't converge with the k-points of our usual mesh, and no finer one was run."}, {"methods": ["the dielectric response, on LDA"], "why": "It ran, and gave no value of this that we count. Its report says: This tool's values are printed only as calculated, and are too unsure to count as results. In LDA the least direct gap is only 0.29 eV, which is under the limit that we set for relying on the response to a field."}, {"methods": ["the dielectric response, on PBEsol"], "why": "It ran, and gave no value of this that we count. Its report says: This tool's values are printed only as calculated, and are too unsure to count as results. In PBEsol the least direct gap is only 0.27 eV, which is under the limit that we set for relying on the response to a field."}, {"methods": ["the dielectric response, on RPBE"], "why": "It ran, and gave no value of this that we count. Its report says: This tool's values are printed only as calculated, and are too unsure to count as results. In RPBE the least direct gap is only 0.11 eV, which is under the limit that we set for relying on the response to a field."}, {"methods": ["the dielectric response, on revPBE"], "why": "It ran, and gave no value of this that we count. Its report says: This tool's values are printed only as calculated, and are too unsure to count as results. In revPBE the least direct gap is only 0.12 eV, which is under the limit that we set for relying on the response to a field."}, {"methods": ["the dielectric response, on BLYP"], "why": "Our set-up doesn't run it: A permittivity needs an insulator, and this crystal has no gap, or almost none. That goes by its ground state in BLYP, and not by the real crystal."}, {"methods": ["the dielectric response, on PBE"], "why": "It ran, and gave no value of this that we count. Its report says: This tool's values are printed only as calculated, and are too unsure to count as results. In PBE the least direct gap is only 0.16 eV, which is under the limit that we set for relying on the response to a field."}, {"methods": ["the dielectric response, on PBE+D3"], "why": "It ran, and gave no value of this that we count. Its report says: This tool's values are printed only as calculated, and are too unsure to count as results. In PBE+D3 the least direct gap is only 0.26 eV, which is under the limit that we set for relying on the response to a field."}, {"methods": ["the dielectric response, on PBE+U"], "why": "It ran, and gave no value of this that we count. Its report says: This tool's values are printed only as calculated, and are too unsure to count as results. In PBE+U the least direct gap is only 0.13 eV, which is under the limit that we set for relying on the response to a field."}]}